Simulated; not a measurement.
{"formula": "Lu2O3", "space_group": "Ia-3", "property": "heat capacity and entropy", "units": {"heat capacity": "J/(K·mol of atoms)", "standard entropy": "J/(K·mol of atoms)"}, "notes": ["A measured heat capacity is at constant pressure, and so tends to lie above one at constant volume. It also includes any share of the spins and of the conduction electrons.", "A measured entropy includes any share of the spins and of the conduction electrons, and what expansion adds, which a value at a fixed volume leaves out.", "A method without structure_from relaxed the crystal itself. Its time sums all of its runs on this crystal, with any search of magnetic orders. A method with structure_from starts from that ground state, whose runs its time leaves out, and so does one with relaxed_again_from, which then relaxes the crystal by its own method. Runs on elements and free atoms, which many crystals share, are mostly left out too. Machines differ, so like runs' times can differ severalfold. K-points are counted before symmetry."], "measured": [{"quantity": "heat capacity", "value": 20.36, "conditions": "at 298 K", "source": "quoted by the CRC Handbook of Chemistry and Physics, 2000"}, {"quantity": "standard entropy", "value": 21.99, "conditions": "at 298 K", "source": "quoted by Zhang, thesis, 2016"}], "calculated": {"learned potentials": [{"method": "PET-MAD, quasi-harmonic to first order, at constant pressure, on a structure that the potential relaxed and DFT didn't, at 300 K", "program": "the learned potential PET-MAD", "relaxed_again_from": "r²SCAN", "calculation": "quasi-harmonic phonons in a learned potential", "values": {"heat capacity": 20.7}, "minus_measured": {"heat capacity": 0.3}, "vCPU_hours": 0.49, "longest_run": "The learned potential PET-MAD, relaxation, and quasi-harmonic phonons in supercells (40-atom unit cell): 1.8 min on 16 vCPUs (Intel Xeon)"}, {"method": "PET-OMat, quasi-harmonic to first order, at constant pressure, on a structure that the potential relaxed and DFT didn't, at 300 K", "program": "the learned potential PET-OMat", "relaxed_again_from": "r²SCAN", "calculation": "quasi-harmonic phonons in a learned potential", "values": {"heat capacity": 20.6}, "minus_measured": {"heat capacity": 0.2}, "vCPU_hours": 0.51, "longest_run": "The learned potential PET-OMat, relaxation, and quasi-harmonic phonons in supercells (40-atom unit cell): 1.9 min on 16 vCPUs (AMD EPYC)"}], "GGAs": [{"method": "PBEsol, quasi-harmonic to first order, at constant pressure, with the electrons' part, if any, at 300 K, on the crystal relaxed again in that", "program": "The DFT code; the learned potential PET-MAD; the learned potential PET-OMat", "relaxed_again_from": "r²SCAN", "calculation": "quasi-harmonic phonons", "notes": ["Learned potentials only chose its wavevectors and screened its stability."], "values": {"heat capacity": 20.5}, "minus_measured": {"heat capacity": 0.1}, "vCPU_hours": 4.0, "longest_run": "PBEsol single point (80 atoms, 12 k-points): 59 s on 16 vCPUs (Intel Xeon)"}], "meta-GGAs": [{"method": "r²SCAN, quasi-harmonic to first order, at constant pressure, with the electrons' part, if any, at 300 K", "program": "The DFT code; the learned potential PET-MAD; the learned potential PET-OMat", "structure_from": "r²SCAN", "calculation": "quasi-harmonic phonons", "notes": ["Learned potentials only chose its wavevectors and screened its stability."], "values": {"heat capacity": 20.4}, "minus_measured": {"heat capacity": 0.0}, "vCPU_hours": 5.0, "longest_run": "r²SCAN single point (80 atoms, 12 k-points): 72 s on 16 vCPUs (Intel Xeon)"}]}, "without_a_value": [{"methods": ["quasi-harmonic phonons in a learned potential (potential: PET-OMAD), on r²SCAN"]}], "notes_on_the_results": {"notes": ["The starting structure is a published one from the Crystallography Open Database, whose coordinates are uncertain, with 40 atoms in the primitive cell."]}}